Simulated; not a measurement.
{"formula": "TlS", "space_group": "I4/mcm", "property": "cell", "units": {"volume": "Å³ per atom", "a": "Å", "c": "Å"}, "notes": ["The measured volume is a single paper's, mostly at room temperature, and other papers' can differ from it by 1 or 2%.", "A calculated cell leaves out zero-point and thermal expansion, unless its method names them.", "The starting structure is a measured one from the Crystallography Open Database, with 8 atoms in the primitive cell.", "A method without structure_from relaxed the crystal itself. Its time sums all of its runs on this crystal, with any search of magnetic orders. A method with structure_from starts from that ground state, whose runs its time leaves out, and so does one with relaxed_again_from, which then relaxes the crystal by its own method. Runs on elements and free atoms, which many crystals share, are mostly left out too. Machines differ, so like runs' times can differ severalfold. K-points are counted before symmetry."], "measured": [{"quantity": "volume", "value": 25.76, "conditions": "at an unlisted temperature", "source": "Hahn and Klingler, Zeitschrift für anorganische und allgemeine Chemie 260, 110, 1949; COD 1538054"}, {"quantity": "a", "value": 7.786, "conditions": "at an unlisted temperature", "source": "Hahn and Klingler, Zeitschrift für anorganische und allgemeine Chemie 260, 110, 1949; COD 1538054"}, {"quantity": "c", "value": 6.8, "conditions": "at an unlisted temperature", "source": "Hahn and Klingler, Zeitschrift für anorganische und allgemeine Chemie 260, 110, 1949; COD 1538054"}], "calculated": {"the local density approximation": [{"method": "LDA", "program": "our DFT code", "values": {"volume": 24.12, "a": 7.573, "c": 6.729}, "minus_measured": {"volume": -1.64, "a": -0.213, "c": -0.071}, "volume_above_measured_percent": -6.4, "vCPU_hours": 0.13, "longest_run": "Our DFT code, LDA relaxation (8 atoms, 5×5×5 k-mesh, 5 steps): 23 s on 4 vCPUs (Intel Xeon)"}], "GGAs": [{"method": "AM05", "program": "VASP 6.6.1", "values": {"volume": 26.18, "a": 7.823, "c": 6.845}, "minus_measured": {"volume": 0.42, "a": 0.037, "c": 0.045}, "volume_above_measured_percent": 1.6}, {"method": "BLYP", "program": "our DFT code", "values": {"volume": 31.11, "a": 8.331, "c": 7.172}, "minus_measured": {"volume": 5.35, "a": 0.545, "c": 0.372}, "volume_above_measured_percent": 20.8, "vCPU_hours": 0.14, "longest_run": "Our DFT code, BLYP relaxation (8 atoms, 5×5×5 k-mesh, 9 steps): 68 s on 4 vCPUs (Intel Xeon)"}, {"method": "PBE", "program": "VASP 6.6.1", "values": {"volume": 27.88, "a": 7.999, "c": 6.971}, "minus_measured": {"volume": 2.12, "a": 0.213, "c": 0.171}, "volume_above_measured_percent": 8.2}, {"method": "PBE", "program": "our DFT code", "values": {"volume": 27.88, "a": 7.999, "c": 6.972}, "minus_measured": {"volume": 2.12, "a": 0.213, "c": 0.172}, "volume_above_measured_percent": 8.2, "vCPU_hours": 0.081, "longest_run": "Our DFT code, PBE relaxation (8 atoms, 5×5×5 k-mesh, 8 steps): 38 s on 4 vCPUs (Intel Xeon)"}, {"method": "PBEsol", "program": "our DFT code", "values": {"volume": 25.31, "a": 7.711, "c": 6.812}, "minus_measured": {"volume": -0.45, "a": -0.075, "c": 0.012}, "volume_above_measured_percent": -1.8, "vCPU_hours": 0.088, "longest_run": "Our DFT code, PBEsol relaxation (8 atoms, 5×5×5 k-mesh, 6 steps): 27 s on 4 vCPUs (Intel Xeon)"}, {"method": "PBEsol", "program": "VASP 6.6.1", "values": {"volume": 25.32, "a": 7.711, "c": 6.812}, "minus_measured": {"volume": -0.44, "a": -0.075, "c": 0.012}, "volume_above_measured_percent": -1.7}, {"method": "revPBE", "program": "our DFT code", "values": {"volume": 29.77, "a": 8.211, "c": 7.064}, "minus_measured": {"volume": 4.01, "a": 0.425, "c": 0.264}, "volume_above_measured_percent": 15.5, "vCPU_hours": 0.1, "longest_run": "Our DFT code, revPBE relaxation (8 atoms, 45 k-points, 9 steps): 47 s on 4 vCPUs (Intel Xeon)"}, {"method": "RPBE", "program": "our DFT code", "values": {"volume": 30.53, "a": 8.294, "c": 7.101}, "minus_measured": {"volume": 4.77, "a": 0.508, "c": 0.301}, "volume_above_measured_percent": 18.5, "vCPU_hours": 0.12, "longest_run": "Our DFT code, RPBE relaxation (8 atoms, 45 k-points, 9 steps): 43 s on 4 vCPUs (Intel Xeon)"}], "GGAs with dispersion forces": [{"method": "BEEF-vdW", "program": "VASP 6.6.1", "values": {"volume": 28.67, "a": 8.069, "c": 7.044}, "minus_measured": {"volume": 2.91, "a": 0.283, "c": 0.244}, "volume_above_measured_percent": 11.3}, {"method": "optB86b-vdW", "program": "VASP 6.6.1", "values": {"volume": 26.05, "a": 7.774, "c": 6.896}, "minus_measured": {"volume": 0.29, "a": -0.012, "c": 0.096}, "volume_above_measured_percent": 1.1}, {"method": "optB88-vdW", "program": "VASP 6.6.1", "values": {"volume": 26.81, "a": 7.852, "c": 6.956}, "minus_measured": {"volume": 1.05, "a": 0.066, "c": 0.156}, "volume_above_measured_percent": 4.0}, {"method": "PBE+D3", "program": "our DFT code", "values": {"volume": 25.95, "a": 7.771, "c": 6.876}, "minus_measured": {"volume": 0.19, "a": -0.015, "c": 0.076}, "volume_above_measured_percent": 0.7, "vCPU_hours": 0.088, "longest_run": "Our DFT code, PBE+D3 relaxation (8 atoms, 5×5×5 k-mesh, 5 steps): 29 s on 4 vCPUs (Intel Xeon)"}, {"method": "rev-vdW-DF2", "program": "VASP 6.6.1", "values": {"volume": 26.27, "a": 7.8, "c": 6.909}, "minus_measured": {"volume": 0.51, "a": 0.014, "c": 0.109}, "volume_above_measured_percent": 2.0}, {"method": "revPBE+D3", "program": "our DFT code", "values": {"volume": 25.7, "a": 7.738, "c": 6.868}, "minus_measured": {"volume": -0.06, "a": -0.048, "c": 0.068}, "volume_above_measured_percent": -0.3, "vCPU_hours": 0.11, "longest_run": "Our DFT code, revPBE+D3 relaxation (8 atoms, 45 k-points, 6 steps): 20 s on 4 vCPUs (Intel Xeon)"}, {"method": "rVV10", "program": "VASP 6.6.1", "values": {"volume": 27.13, "a": 7.878, "c": 6.994}, "minus_measured": {"volume": 1.37, "a": 0.092, "c": 0.194}, "volume_above_measured_percent": 5.3}, {"method": "vdW-DF-cx", "program": "VASP 6.6.1", "values": {"volume": 25.38, "a": 7.7, "c": 6.847}, "minus_measured": {"volume": -0.38, "a": -0.086, "c": 0.047}, "volume_above_measured_percent": -1.5}, {"method": "vdW-DF2", "program": "VASP 6.6.1", "values": {"volume": 30.36, "a": 8.199, "c": 7.227}, "minus_measured": {"volume": 4.6, "a": 0.413, "c": 0.427}, "volume_above_measured_percent": 17.9}, {"method": "vdW-DF3-opt2", "program": "VASP 6.6.1", "values": {"volume": 25.99, "a": 7.768, "c": 6.892}, "minus_measured": {"volume": 0.23, "a": -0.018, "c": 0.092}, "volume_above_measured_percent": 0.9}], "meta-GGAs": [{"method": "LAK", "program": "VASP 6.6.1", "values": {"volume": 28.8, "a": 8.089, "c": 7.041}, "minus_measured": {"volume": 3.04, "a": 0.303, "c": 0.241}, "volume_above_measured_percent": 11.8}, {"method": "MS2", "program": "VASP 6.6.1", "values": {"volume": 26.14, "a": 7.815, "c": 6.847}, "minus_measured": {"volume": 0.38, "a": 0.029, "c": 0.047}, "volume_above_measured_percent": 1.4}, {"method": "OFR2", "program": "VASP 6.6.1", "values": {"volume": 25.72, "a": 7.751, "c": 6.849}, "minus_measured": {"volume": -0.04, "a": -0.035, "c": 0.049}, "volume_above_measured_percent": -0.2}, {"method": "revTPSS", "program": "VASP 6.6.1", "values": {"volume": 25.9, "a": 7.773, "c": 6.858}, "minus_measured": {"volume": 0.14, "a": -0.013, "c": 0.058}, "volume_above_measured_percent": 0.5}, {"method": "r²SCAN", "program": "our DFT code", "values": {"volume": 26.75, "a": 7.876, "c": 6.9}, "minus_measured": {"volume": 0.99, "a": 0.09, "c": 0.1}, "volume_above_measured_percent": 3.8, "vCPU_hours": 0.14, "longest_run": "Our DFT code, r²SCAN relaxation (8 atoms, 192 k-points, 4 steps): 29 s on 4 vCPUs (Intel Xeon)"}, {"method": "r²SCAN", "program": "VASP 6.6.1", "values": {"volume": 26.75, "a": 7.876, "c": 6.901}, "minus_measured": {"volume": 0.99, "a": 0.09, "c": 0.101}, "volume_above_measured_percent": 3.8}, {"method": "r²SCAN", "program": "ABINIT 10.8.3", "values": {"volume": 26.81, "a": 7.878, "c": 6.911}, "minus_measured": {"volume": 1.05, "a": 0.092, "c": 0.111}, "volume_above_measured_percent": 4.0}, {"method": "r²SCAN+D3", "program": "our DFT code", "values": {"volume": 25.98, "a": 7.784, "c": 6.861}, "minus_measured": {"volume": 0.22, "a": -0.002, "c": 0.061}, "volume_above_measured_percent": 0.9, "vCPU_hours": 0.13, "longest_run": "Our DFT code, r²SCAN+D3 relaxation (8 atoms, 192 k-points, 4 steps): 39 s on 4 vCPUs (Intel Xeon)"}, {"method": "r²SCAN+D4", "program": "our DFT code", "values": {"volume": 27.27, "a": 7.921, "c": 6.953}, "minus_measured": {"volume": 1.51, "a": 0.135, "c": 0.153}, "volume_above_measured_percent": 5.8, "vCPU_hours": 0.17, "longest_run": "Our DFT code, r²SCAN+D4 relaxation (8 atoms, 192 k-points, 5 steps): 58 s on 4 vCPUs (Intel Xeon)"}, {"method": "r²SCAN+rVV10", "program": "our DFT code", "values": {"volume": 25.8, "a": 7.761, "c": 6.855}, "minus_measured": {"volume": 0.04, "a": -0.025, "c": 0.055}, "volume_above_measured_percent": 0.2, "vCPU_hours": 0.29, "longest_run": "Our DFT code, r²SCAN+rVV10 relaxation (8 atoms, 45 k-points, 6 steps): 54 s on 4 vCPUs (Intel Xeon)"}, {"method": "r²SCAN-L", "program": "VASP 6.6.1", "values": {"volume": 26.97, "a": 7.882, "c": 6.945}, "minus_measured": {"volume": 1.21, "a": 0.096, "c": 0.145}, "volume_above_measured_percent": 4.7}, {"method": "SCAN", "program": "VASP 6.6.1", "values": {"volume": 26.44, "a": 7.843, "c": 6.877}, "minus_measured": {"volume": 0.68, "a": 0.057, "c": 0.077}, "volume_above_measured_percent": 2.6}], "hybrid functionals": [{"method": "B3LYP", "program": "our DFT code", "values": {"volume": 29.76, "a": 8.215, "c": 7.055}, "minus_measured": {"volume": 4.0, "a": 0.429, "c": 0.255}, "volume_above_measured_percent": 15.5, "vCPU_hours": 1.6, "longest_run": "Our DFT code, B3LYP relaxation (8 atoms, 45 k-points, 6 steps): 4.8 min on 16 vCPUs (AMD EPYC)"}, {"method": "HSE06", "program": "our DFT code", "values": {"volume": 27.21, "a": 7.947, "c": 6.894}, "minus_measured": {"volume": 1.45, "a": 0.161, "c": 0.094}, "volume_above_measured_percent": 5.6, "vCPU_hours": 1.8, "longest_run": "Our DFT code, HSE06 relaxation (8 atoms, 45 k-points, 6 steps): 5.5 min on 16 vCPUs (Intel Xeon)"}, {"method": "HSE06", "program": "VASP 6.6.1", "values": {"volume": 27.13, "a": 7.936, "c": 6.892}, "minus_measured": {"volume": 1.37, "a": 0.15, "c": 0.092}, "volume_above_measured_percent": 5.3}, {"method": "HSE06+D3", "program": "our DFT code", "values": {"volume": 24.94, "a": 7.673, "c": 6.779}, "minus_measured": {"volume": -0.82, "a": -0.113, "c": -0.021}, "volume_above_measured_percent": -3.2, "vCPU_hours": 1.5, "longest_run": "Our DFT code, HSE06+D3 relaxation (8 atoms, 45 k-points, 5 steps): 3.6 min on 16 vCPUs (AMD EPYC)"}, {"method": "HSEsol", "program": "our DFT code", "values": {"volume": 25.48, "a": 7.748, "c": 6.792}, "minus_measured": {"volume": -0.28, "a": -0.038, "c": -0.008}, "volume_above_measured_percent": -1.1, "vCPU_hours": 1.3, "longest_run": "Our DFT code, HSEsol relaxation (8 atoms, 45 k-points, 6 steps): 2.9 min on 16 vCPUs (AMD EPYC)"}, {"method": "PBE0", "program": "our DFT code", "values": {"volume": 27.1, "a": 7.934, "c": 6.889}, "minus_measured": {"volume": 1.34, "a": 0.148, "c": 0.089}, "volume_above_measured_percent": 5.2, "vCPU_hours": 2.1, "longest_run": "Our DFT code, PBE0 relaxation (8 atoms, 45 k-points, 6 steps): 7.0 min on 16 vCPUs (AMD EPYC)"}, {"method": "r²SCAN0", "program": "our DFT code", "values": {"volume": 26.58, "a": 7.874, "c": 6.858}, "minus_measured": {"volume": 0.82, "a": 0.088, "c": 0.058}, "volume_above_measured_percent": 3.2, "vCPU_hours": 1.4, "longest_run": "Our DFT code, r²SCAN0 relaxation (8 atoms, 45 k-points, 5 steps): 4.4 min on 16 vCPUs (AMD EPYC)"}, {"method": "r²SCANh", "program": "our DFT code", "values": {"volume": 26.69, "a": 7.877, "c": 6.882}, "minus_measured": {"volume": 0.93, "a": 0.091, "c": 0.082}, "volume_above_measured_percent": 3.6, "vCPU_hours": 1.2, "longest_run": "Our DFT code, r²SCANh relaxation (8 atoms, 45 k-points, 4 steps): 3.3 min on 16 vCPUs (AMD EPYC)"}]}}